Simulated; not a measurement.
{"formula": "SrH2", "space_group": "Pnma", "property": "cell", "units": {"volume": "Å³ per atom", "a": "Å", "b": "Å", "c": "Å"}, "notes": ["The measured volume is a single paper's, mostly at room temperature, and other papers' can differ from it by 1 or 2%.", "A calculated cell leaves out zero-point and thermal expansion, unless its method names them.", "The starting structure is a measured one, of the deuterated compound, from the Crystallography Open Database, with 12 atoms in the primitive cell.", "A method without structure_from relaxed the crystal itself. Its time sums all of its runs on this crystal, with any search of magnetic orders. A method with structure_from starts from that ground state, whose runs its time leaves out, and so does one with relaxed_again_from, which then relaxes the crystal by its own method. Runs on elements and free atoms, which many crystals share, are mostly left out too. Machines differ, so like runs' times can differ severalfold. K-points are counted before symmetry."], "measured": [{"quantity": "volume", "value": 14.93, "conditions": "at 293 K, of the deuterated compound", "source": "European Journal of Solid State and Inorganic Chemistry 33, 453, 1996; COD 4030810"}, {"quantity": "a", "value": 6.361, "conditions": "at 293 K, of the deuterated compound", "source": "European Journal of Solid State and Inorganic Chemistry 33, 453, 1996; COD 4030810"}, {"quantity": "b", "value": 3.857, "conditions": "at 293 K, of the deuterated compound", "source": "European Journal of Solid State and Inorganic Chemistry 33, 453, 1996; COD 4030810"}, {"quantity": "c", "value": 7.303, "conditions": "at 293 K, of the deuterated compound", "source": "European Journal of Solid State and Inorganic Chemistry 33, 453, 1996; COD 4030810"}], "calculated": {"learned potentials": [{"method": "MACE-MPA-0 (a learned potential that was trained on PBE), at its own relaxed structure and not DFT's", "program": "UPET 0.3.1; MACE 0.3.16; ASE 3.30", "calculation": "a look by learned potentials", "values": {"volume": 15.18}, "minus_measured": {"volume": 0.25}, "vCPU_hours": 0.23, "longest_run": "The learned potentials MACE-MPA-0, PET-MAD, PET-OMat and PET-OMATPES, relaxation in each (12 atoms): 29 s on 4 vCPUs (Intel Xeon)", "time_is_shared_with": ["PET-MAD", "PET-OMATPES", "PET-OMat"]}, {"method": "PET-MAD (a learned potential that was trained on r²SCAN), at its own relaxed structure and not DFT's", "program": "UPET 0.3.1; MACE 0.3.16; ASE 3.30", "calculation": "a look by learned potentials", "values": {"volume": 14.86}, "minus_measured": {"volume": -0.07}, "vCPU_hours": 0.23, "longest_run": "The learned potentials MACE-MPA-0, PET-MAD, PET-OMat and PET-OMATPES, relaxation in each (12 atoms): 29 s on 4 vCPUs (Intel Xeon)", "time_is_shared_with": ["PET-OMATPES", "PET-OMat", "MACE-MPA-0"]}, {"method": "PET-OMat (a learned potential that was trained on PBE), at its own relaxed structure and not DFT's", "program": "UPET 0.3.1; MACE 0.3.16; ASE 3.30", "calculation": "a look by learned potentials", "values": {"volume": 14.95}, "minus_measured": {"volume": 0.02}, "vCPU_hours": 0.23, "longest_run": "The learned potentials MACE-MPA-0, PET-MAD, PET-OMat and PET-OMATPES, relaxation in each (12 atoms): 29 s on 4 vCPUs (Intel Xeon)", "time_is_shared_with": ["PET-MAD", "PET-OMATPES", "MACE-MPA-0"]}, {"method": "PET-OMATPES (a learned potential that was trained on r²SCAN), at its own relaxed structure and not DFT's", "program": "UPET 0.3.1; MACE 0.3.16; ASE 3.30", "calculation": "a look by learned potentials", "values": {"volume": 14.88}, "minus_measured": {"volume": -0.05}, "vCPU_hours": 0.23, "longest_run": "The learned potentials MACE-MPA-0, PET-MAD, PET-OMat and PET-OMATPES, relaxation in each (12 atoms): 29 s on 4 vCPUs (Intel Xeon)", "time_is_shared_with": ["PET-MAD", "PET-OMat", "MACE-MPA-0"]}], "the local density approximation": [{"method": "LDA", "program": "our DFT code", "values": {"volume": 13.73, "a": 6.15, "b": 3.761, "c": 7.123}, "minus_measured": {"volume": -1.2, "a": -0.211, "b": -0.096, "c": -0.18}, "volume_above_measured_percent": -8.0, "vCPU_hours": 0.042, "longest_run": "Our DFT code, LDA single point with band energies (12 atoms, 60 k-points, bands at 88 k-points): 7 s on 4 vCPUs (Intel Xeon)"}], "GGAs": [{"method": "AM05", "program": "VASP 6.6.1", "values": {"volume": 14.54, "a": 6.293, "b": 3.834, "c": 7.229}, "minus_measured": {"volume": -0.39, "a": -0.068, "b": -0.023, "c": -0.074}, "volume_above_measured_percent": -2.6}, {"method": "BLYP", "program": "our DFT code", "values": {"volume": 15.47, "a": 6.46, "b": 3.888, "c": 7.39}, "minus_measured": {"volume": 0.54, "a": 0.099, "b": 0.031, "c": 0.087}, "volume_above_measured_percent": 3.6, "vCPU_hours": 0.057, "longest_run": "Our DFT code, BLYP single point with band energies (12 atoms, 54 k-points, bands at 88 k-points): 8 s on 4 vCPUs (Intel Xeon)"}, {"method": "PBE", "program": "VASP 6.6.1", "values": {"volume": 14.94, "a": 6.365, "b": 3.861, "c": 7.297}, "minus_measured": {"volume": 0.01, "a": 0.004, "b": 0.004, "c": -0.006}, "volume_above_measured_percent": 0.1}, {"method": "PBE", "program": "our DFT code", "values": {"volume": 14.93, "a": 6.362, "b": 3.857, "c": 7.3}, "minus_measured": {"volume": 0.0, "a": 0.001, "b": 0.0, "c": -0.003}, "volume_above_measured_percent": 0.0, "vCPU_hours": 0.047, "longest_run": "Our DFT code, PBE single point (12 atoms, 54 k-points, spin-polarised): 7 s on 4 vCPUs (Intel Xeon)"}, {"method": "PBEsol", "program": "our DFT code", "values": {"volume": 14.26, "a": 6.242, "b": 3.809, "c": 7.195}, "minus_measured": {"volume": -0.67, "a": -0.119, "b": -0.048, "c": -0.108}, "volume_above_measured_percent": -4.5, "vCPU_hours": 0.044, "longest_run": "Our DFT code, PBEsol single point with band energies (12 atoms, 48 k-points, bands at 88 k-points): 7 s on 4 vCPUs (Intel Xeon)"}, {"method": "PBEsol", "program": "VASP 6.6.1", "values": {"volume": 14.26, "a": 6.245, "b": 3.809, "c": 7.192}, "minus_measured": {"volume": -0.67, "a": -0.116, "b": -0.048, "c": -0.111}, "volume_above_measured_percent": -4.5}, {"method": "revPBE", "program": "our DFT code", "values": {"volume": 15.44, "a": 6.444, "b": 3.902, "c": 7.37}, "minus_measured": {"volume": 0.51, "a": 0.083, "b": 0.045, "c": 0.067}, "volume_above_measured_percent": 3.4, "vCPU_hours": 0.054, "longest_run": "Our DFT code, revPBE single point with band energies (12 atoms, 54 k-points, bands at 88 k-points): 8 s on 4 vCPUs (Intel Xeon)"}, {"method": "RPBE", "program": "our DFT code", "values": {"volume": 15.63, "a": 6.472, "b": 3.917, "c": 7.396}, "minus_measured": {"volume": 0.7, "a": 0.111, "b": 0.06, "c": 0.093}, "volume_above_measured_percent": 4.6, "vCPU_hours": 0.056, "longest_run": "Our DFT code, RPBE single point with band energies (12 atoms, 54 k-points, bands at 88 k-points): 8 s on 4 vCPUs (Intel Xeon)"}], "GGAs with dispersion forces": [{"method": "BEEF-vdW", "program": "VASP 6.6.1", "values": {"volume": 15.37, "a": 6.431, "b": 3.889, "c": 7.374}, "minus_measured": {"volume": 0.44, "a": 0.07, "b": 0.032, "c": 0.071}, "volume_above_measured_percent": 2.9}, {"method": "optB86b-vdW", "program": "VASP 6.6.1", "values": {"volume": 14.59, "a": 6.299, "b": 3.825, "c": 7.265}, "minus_measured": {"volume": -0.34, "a": -0.062, "b": -0.032, "c": -0.038}, "volume_above_measured_percent": -2.3}, {"method": "optB88-vdW", "program": "VASP 6.6.1", "values": {"volume": 14.66, "a": 6.315, "b": 3.824, "c": 7.285}, "minus_measured": {"volume": -0.27, "a": -0.046, "b": -0.033, "c": -0.018}, "volume_above_measured_percent": -1.8}, {"method": "PBE+D3", "program": "our DFT code", "values": {"volume": 14.34, "a": 6.257, "b": 3.81, "c": 7.218}, "minus_measured": {"volume": -0.59, "a": -0.104, "b": -0.047, "c": -0.085}, "volume_above_measured_percent": -4.0, "vCPU_hours": 0.047, "longest_run": "Our DFT code, PBE+D3 single point (12 atoms, 224 k-points): 7 s on 4 vCPUs (Intel Xeon)"}, {"method": "rev-vdW-DF2", "program": "VASP 6.6.1", "values": {"volume": 14.62, "a": 6.307, "b": 3.826, "c": 7.27}, "minus_measured": {"volume": -0.31, "a": -0.054, "b": -0.031, "c": -0.033}, "volume_above_measured_percent": -2.1}, {"method": "revPBE+D3", "program": "our DFT code", "values": {"volume": 14.32, "a": 6.247, "b": 3.813, "c": 7.215}, "minus_measured": {"volume": -0.61, "a": -0.114, "b": -0.044, "c": -0.088}, "volume_above_measured_percent": -4.1, "vCPU_hours": 0.048, "longest_run": "Our DFT code, revPBE+D3 single point with band energies (12 atoms, 48 k-points, bands at 88 k-points): 8 s on 4 vCPUs (Intel Xeon)"}, {"method": "rVV10", "program": "VASP 6.6.1", "values": {"volume": 14.81, "a": 6.34, "b": 3.837, "c": 7.305}, "minus_measured": {"volume": -0.12, "a": -0.021, "b": -0.02, "c": 0.002}, "volume_above_measured_percent": -0.8}, {"method": "vdW-DF-cx", "program": "VASP 6.6.1", "values": {"volume": 14.48, "a": 6.279, "b": 3.821, "c": 7.243}, "minus_measured": {"volume": -0.45, "a": -0.082, "b": -0.036, "c": -0.06}, "volume_above_measured_percent": -3.0}, {"method": "vdW-DF2", "program": "VASP 6.6.1", "values": {"volume": 15.5, "a": 6.465, "b": 3.88, "c": 7.416}, "minus_measured": {"volume": 0.57, "a": 0.104, "b": 0.023, "c": 0.113}, "volume_above_measured_percent": 3.8}, {"method": "vdW-DF3-opt2", "program": "VASP 6.6.1", "values": {"volume": 14.5, "a": 6.287, "b": 3.815, "c": 7.253}, "minus_measured": {"volume": -0.43, "a": -0.074, "b": -0.042, "c": -0.05}, "volume_above_measured_percent": -2.9}], "meta-GGAs": [{"method": "LAK", "program": "VASP 6.6.1", "values": {"volume": 15.2, "a": 6.405, "b": 3.858, "c": 7.379}, "minus_measured": {"volume": 0.27, "a": 0.044, "b": 0.001, "c": 0.076}, "volume_above_measured_percent": 1.8}, {"method": "MS2", "program": "VASP 6.6.1", "values": {"volume": 14.72, "a": 6.326, "b": 3.835, "c": 7.283}, "minus_measured": {"volume": -0.21, "a": -0.035, "b": -0.022, "c": -0.02}, "volume_above_measured_percent": -1.4}, {"method": "OFR2", "program": "VASP 6.6.1", "values": {"volume": 14.45, "a": 6.288, "b": 3.813, "c": 7.232}, "minus_measured": {"volume": -0.48, "a": -0.073, "b": -0.044, "c": -0.071}, "volume_above_measured_percent": -3.2}, {"method": "revTPSS", "program": "VASP 6.6.1", "values": {"volume": 14.65, "a": 6.31, "b": 3.836, "c": 7.265}, "minus_measured": {"volume": -0.28, "a": -0.051, "b": -0.021, "c": -0.038}, "volume_above_measured_percent": -1.9}, {"method": "r²SCAN", "program": "our DFT code", "values": {"volume": 14.84, "a": 6.347, "b": 3.842, "c": 7.301}, "minus_measured": {"volume": -0.09, "a": -0.014, "b": -0.015, "c": -0.002}, "volume_above_measured_percent": -0.6, "vCPU_hours": 0.056, "longest_run": "Our DFT code, r²SCAN single point with band energies (12 atoms, 54 k-points, bands at 88 k-points): 9 s on 4 vCPUs (AMD EPYC)"}, {"method": "r²SCAN", "program": "VASP 6.6.1", "values": {"volume": 14.83, "a": 6.346, "b": 3.844, "c": 7.297}, "minus_measured": {"volume": -0.1, "a": -0.015, "b": -0.013, "c": -0.006}, "volume_above_measured_percent": -0.7}, {"method": "r²SCAN", "program": "ABINIT 10.8.3", "values": {"volume": 14.82, "a": 6.345, "b": 3.842, "c": 7.297}, "minus_measured": {"volume": -0.11, "a": -0.016, "b": -0.015, "c": -0.006}, "volume_above_measured_percent": -0.7}, {"method": "r²SCAN+D3", "program": "our DFT code", "values": {"volume": 14.55, "a": 6.299, "b": 3.818, "c": 7.262}, "minus_measured": {"volume": -0.38, "a": -0.062, "b": -0.039, "c": -0.041}, "volume_above_measured_percent": -2.5, "vCPU_hours": 0.056, "longest_run": "Our DFT code, r²SCAN+D3 single point with band energies (12 atoms, 54 k-points, bands at 88 k-points): 9 s on 4 vCPUs (Intel Xeon)"}, {"method": "r²SCAN+D4", "program": "our DFT code", "values": {"volume": 14.57, "a": 6.305, "b": 3.822, "c": 7.258}, "minus_measured": {"volume": -0.36, "a": -0.056, "b": -0.035, "c": -0.045}, "volume_above_measured_percent": -2.4, "vCPU_hours": 0.054, "longest_run": "Our DFT code, r²SCAN+D4 single point with band energies (12 atoms, 54 k-points, bands at 88 k-points): 9 s on 4 vCPUs (Intel Xeon)"}, {"method": "r²SCAN+rVV10", "program": "our DFT code", "values": {"volume": 14.64, "a": 6.311, "b": 3.826, "c": 7.274}, "minus_measured": {"volume": -0.29, "a": -0.05, "b": -0.031, "c": -0.029}, "volume_above_measured_percent": -2.0, "vCPU_hours": 0.066, "longest_run": "Our DFT code, r²SCAN+rVV10 relaxation (12 atoms, 54 k-points, 5 steps): 8 s on 4 vCPUs (Intel Xeon)"}, {"method": "SCAN", "program": "VASP 6.6.1", "values": {"volume": 14.54, "a": 6.298, "b": 3.813, "c": 7.267}, "minus_measured": {"volume": -0.39, "a": -0.063, "b": -0.044, "c": -0.036}, "volume_above_measured_percent": -2.6}], "hybrid functionals": [{"method": "B3LYP", "program": "our DFT code", "values": {"volume": 15.24, "a": 6.423, "b": 3.868, "c": 7.36}, "minus_measured": {"volume": 0.31, "a": 0.062, "b": 0.011, "c": 0.057}, "volume_above_measured_percent": 2.0, "vCPU_hours": 0.21, "longest_run": "Our DFT code, B3LYP relaxation (12 atoms, 24 k-points, 5 steps): 16 s on 16 vCPUs (AMD EPYC)"}, {"method": "HSE06", "program": "our DFT code", "values": {"volume": 14.83, "a": 6.347, "b": 3.843, "c": 7.296}, "minus_measured": {"volume": -0.1, "a": -0.014, "b": -0.014, "c": -0.007}, "volume_above_measured_percent": -0.7, "vCPU_hours": 0.21, "longest_run": "Our DFT code, HSE06 single point with band energies (12 atoms, 45 k-points, bands at 4 k-points): 17 s on 16 vCPUs (AMD EPYC)"}, {"method": "HSE06", "program": "VASP 6.6.1", "values": {"volume": 14.82, "a": 6.356, "b": 3.843, "c": 7.282}, "minus_measured": {"volume": -0.11, "a": -0.005, "b": -0.014, "c": -0.021}, "volume_above_measured_percent": -0.7}, {"method": "HSE06+D3", "program": "our DFT code", "values": {"volume": 14.01, "a": 6.211, "b": 3.78, "c": 7.16}, "minus_measured": {"volume": -0.92, "a": -0.15, "b": -0.077, "c": -0.143}, "volume_above_measured_percent": -6.2, "vCPU_hours": 0.17, "longest_run": "Our DFT code, HSE06+D3 relaxation (12 atoms, 24 k-points, 5 steps): 15 s on 16 vCPUs (Intel Xeon)"}, {"method": "HSEsol", "program": "our DFT code", "values": {"volume": 14.34, "a": 6.262, "b": 3.81, "c": 7.212}, "minus_measured": {"volume": -0.59, "a": -0.099, "b": -0.047, "c": -0.091}, "volume_above_measured_percent": -4.0, "vCPU_hours": 0.66, "longest_run": "Our DFT code, HSEsol relaxation (12 atoms, 24 k-points, 6 steps): 1.8 min on 16 vCPUs (AMD EPYC)"}, {"method": "PBE0", "program": "our DFT code", "values": {"volume": 14.81, "a": 6.344, "b": 3.847, "c": 7.284}, "minus_measured": {"volume": -0.12, "a": -0.017, "b": -0.01, "c": -0.019}, "volume_above_measured_percent": -0.8, "vCPU_hours": 0.2, "longest_run": "Our DFT code, PBE0 relaxation (12 atoms, 24 k-points, 4 steps): 15 s on 16 vCPUs (AMD EPYC)"}, {"method": "r²SCAN0", "program": "our DFT code", "values": {"volume": 14.79, "a": 6.34, "b": 3.839, "c": 7.291}, "minus_measured": {"volume": -0.14, "a": -0.021, "b": -0.018, "c": -0.012}, "volume_above_measured_percent": -1.0, "vCPU_hours": 0.19, "longest_run": "Our DFT code, r²SCAN0 relaxation (12 atoms, 24 k-points, 4 steps): 18 s on 16 vCPUs (Intel Xeon)"}, {"method": "r²SCANh", "program": "our DFT code", "values": {"volume": 14.84, "a": 6.347, "b": 3.842, "c": 7.301}, "minus_measured": {"volume": -0.09, "a": -0.014, "b": -0.015, "c": -0.002}, "volume_above_measured_percent": -0.6, "vCPU_hours": 0.16, "longest_run": "Our DFT code, r²SCANh single point with band energies (12 atoms, 45 k-points, bands at 4 k-points): 12 s on 16 vCPUs (AMD EPYC)"}]}, "without_a_value": [{"methods": ["r²SCAN-L in VASP"], "why": "Our set-up doesn't run it."}]}